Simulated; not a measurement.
{"formula": "Bi2Se3", "space_group": "R-3m", "property": "sound and Debye temperature", "units": {"Debye temperature": "K"}, "notes": ["The starting structure is a measured one from the Crystallography Open Database, with 5 atoms in the primitive cell.", "A method without structure_from relaxed the crystal itself. Its time sums all of its runs on this crystal, with any search of magnetic orders. A method with structure_from starts from that ground state, whose runs its time leaves out, and so does one with relaxed_again_from, which then relaxes the crystal by its own method. Runs on elements and free atoms, which many crystals share, are mostly left out too. Machines differ, so like runs' times can differ severalfold. K-points are counted before symmetry."], "measured": [{"quantity": "Debye temperature", "value": 182, "conditions": "from the low-temperature heat capacity", "source": "Shoemake et al., Physical Review, 1969"}], "calculated": {"the local density approximation": [{"method": "LDA, from the elastic constants", "program": "our DFT code", "structure_from": "LDA", "calculation": "Christoffel's equation for sound", "notes": ["LDA has no long-range dispersion forces, so any speed that rests on contacts between neutral layers, chains or molecules is unsure."], "values": {"Debye temperature": 192}, "minus_measured": {"Debye temperature": 10}, "vCPU_hours": 4.5, "longest_run": "Our DFT code, LDA relaxation in a fixed cell for the elastic constants (5 atoms, 17×17×17 k-mesh, 5 steps): 6.4 min on 16 vCPUs (Intel Xeon)"}], "GGAs": [{"method": "PBE, from the elastic constants", "program": "our DFT code", "structure_from": "PBE", "calculation": "Christoffel's equation for sound", "notes": ["PBE has no long-range dispersion forces, so any speed that rests on contacts between neutral layers, chains or molecules is unsure."], "values": {"Debye temperature": 69.3}, "minus_measured": {"Debye temperature": -112.7}, "vCPU_hours": 0.45, "longest_run": "Our DFT code, PBE relaxation in a fixed cell for the elastic constants (5 atoms, 432 k-points, 4 steps): 39 s on 16 vCPUs (Intel Xeon)"}, {"method": "PBEsol, from the elastic constants", "program": "our DFT code", "structure_from": "PBEsol", "calculation": "Christoffel's equation for sound", "notes": ["PBEsol has no long-range dispersion forces, so any speed that rests on contacts between neutral layers, chains or molecules is unsure."], "values": {"Debye temperature": 170}, "minus_measured": {"Debye temperature": -12}, "vCPU_hours": 3.8, "longest_run": "Our DFT code, PBEsol relaxation in a fixed cell for the elastic constants (5 atoms, 16×16×16 k-mesh, 5 steps): 3.9 min on 16 vCPUs (Intel Xeon)"}], "GGAs with dispersion forces": [{"method": "BEEF-vdW, from the elastic constants", "program": "VASP 6.6.1", "structure_from": "BEEF-vdW", "calculation": "Christoffel's equation for sound", "values": {"Debye temperature": 111}, "minus_measured": {"Debye temperature": -71}}, {"method": "optB86b-vdW, from the elastic constants", "program": "VASP 6.6.1", "structure_from": "optB86b-vdW", "calculation": "Christoffel's equation for sound", "values": {"Debye temperature": 175}, "minus_measured": {"Debye temperature": -7}}, {"method": "optB88-vdW, from the elastic constants", "program": "VASP 6.6.1", "structure_from": "optB88-vdW", "calculation": "Christoffel's equation for sound", "values": {"Debye temperature": 172}, "minus_measured": {"Debye temperature": -10}}, {"method": "PBE+D3, from the elastic constants", "program": "our DFT code", "structure_from": "PBE+D3", "calculation": "Christoffel's equation for sound", "values": {"Debye temperature": 183}, "minus_measured": {"Debye temperature": 1}, "vCPU_hours": 2.5, "longest_run": "Our DFT code, PBE+D3 relaxation in a fixed cell for the elastic constants (5 atoms, 16×16×16 k-mesh, 5 steps): 4.2 min on 16 vCPUs (Intel Xeon)"}, {"method": "rev-vdW-DF2, from the elastic constants", "program": "VASP 6.6.1", "structure_from": "rev-vdW-DF2", "calculation": "Christoffel's equation for sound", "values": {"Debye temperature": 176}, "minus_measured": {"Debye temperature": -6}}, {"method": "revPBE+D3, from the elastic constants", "program": "our DFT code", "structure_from": "revPBE+D3", "calculation": "Christoffel's equation for sound", "values": {"Debye temperature": 195}, "minus_measured": {"Debye temperature": 13}, "vCPU_hours": 4.0, "longest_run": "Our DFT code, revPBE+D3 relaxation in a fixed cell for the elastic constants (5 atoms, 17×17×17 k-mesh, 5 steps): 4.7 min on 16 vCPUs (Intel Xeon)"}, {"method": "rVV10, from the elastic constants", "program": "VASP 6.6.1", "structure_from": "rVV10", "calculation": "Christoffel's equation for sound", "values": {"Debye temperature": 177}, "minus_measured": {"Debye temperature": -5}}, {"method": "vdW-DF-cx, from the elastic constants", "program": "VASP 6.6.1", "structure_from": "vdW-DF-cx", "calculation": "Christoffel's equation for sound", "values": {"Debye temperature": 182}, "minus_measured": {"Debye temperature": 0}}, {"method": "vdW-DF2, from the elastic constants", "program": "VASP 6.6.1", "structure_from": "vdW-DF2", "calculation": "Christoffel's equation for sound", "values": {"Debye temperature": 151}, "minus_measured": {"Debye temperature": -31}}, {"method": "vdW-DF3-opt2, from the elastic constants", "program": "VASP 6.6.1", "structure_from": "vdW-DF3-opt2", "calculation": "Christoffel's equation for sound", "values": {"Debye temperature": 181}, "minus_measured": {"Debye temperature": -1}}], "meta-GGAs": [{"method": "LAK, from the elastic constants", "program": "VASP 6.6.1", "structure_from": "LAK", "calculation": "Christoffel's equation for sound", "notes": ["LAK has no long-range dispersion forces, so any speed that rests on contacts between neutral layers, chains or molecules is unsure."], "values": {"Debye temperature": 151}, "minus_measured": {"Debye temperature": -31}}, {"method": "MS2, from the elastic constants", "program": "VASP 6.6.1", "structure_from": "MS2", "calculation": "Christoffel's equation for sound", "notes": ["MS2 has no long-range dispersion forces, so any speed that rests on contacts between neutral layers, chains or molecules is unsure."], "values": {"Debye temperature": 134}, "minus_measured": {"Debye temperature": -48}}, {"method": "OFR2, from the elastic constants", "program": "VASP 6.6.1", "structure_from": "OFR2", "calculation": "Christoffel's equation for sound", "notes": ["OFR2 has no long-range dispersion forces, so any speed that rests on contacts between neutral layers, chains or molecules is unsure."], "values": {"Debye temperature": 162}, "minus_measured": {"Debye temperature": -20}}, {"method": "revTPSS, from the elastic constants", "program": "VASP 6.6.1", "structure_from": "revTPSS", "calculation": "Christoffel's equation for sound", "notes": ["revTPSS has no long-range dispersion forces, so any speed that rests on contacts between neutral layers, chains or molecules is unsure."], "values": {"Debye temperature": 137}, "minus_measured": {"Debye temperature": -45}}, {"method": "r²SCAN+D3, from the elastic constants", "program": "our DFT code", "structure_from": "r²SCAN+D3", "calculation": "Christoffel's equation for sound", "values": {"Debye temperature": 170}, "minus_measured": {"Debye temperature": -12}, "vCPU_hours": 0.74, "longest_run": "Our DFT code, r²SCAN+D3 relaxation in a fixed cell for the elastic constants (5 atoms, 432 k-points, 3 steps): 85 s on 16 vCPUs (Intel Xeon)"}, {"method": "r²SCAN+D4, from the elastic constants", "program": "our DFT code", "structure_from": "r²SCAN+D4", "calculation": "Christoffel's equation for sound", "values": {"Debye temperature": 163}, "minus_measured": {"Debye temperature": -19}, "vCPU_hours": 0.74, "longest_run": "Our DFT code, r²SCAN+D4 relaxation in a fixed cell for the elastic constants (5 atoms, 432 k-points, 4 steps): 60 s on 16 vCPUs (Intel Xeon)"}, {"method": "r²SCAN+rVV10, from the elastic constants", "program": "our DFT code", "structure_from": "r²SCAN+rVV10", "calculation": "Christoffel's equation for sound", "values": {"Debye temperature": 171}, "minus_measured": {"Debye temperature": -11}, "vCPU_hours": 1.4, "longest_run": "Our DFT code, r²SCAN+rVV10 relaxation in a fixed cell for the elastic constants (5 atoms, 432 k-points, 4 steps): 89 s on 16 vCPUs (Intel Xeon)"}, {"method": "r²SCAN, from the elastic constants", "program": "our DFT code", "structure_from": "r²SCAN", "calculation": "Christoffel's equation for sound", "notes": ["r²SCAN has no long-range dispersion forces, so any speed that rests on contacts between neutral layers, chains or molecules is unsure."], "values": {"Debye temperature": 138}, "minus_measured": {"Debye temperature": -44}, "vCPU_hours": 0.85, "longest_run": "Our DFT code, r²SCAN relaxation in a fixed cell for the elastic constants (5 atoms, 432 k-points, 4 steps): 62 s on 16 vCPUs (Intel Xeon)"}, {"method": "r²SCAN, from the elastic constants", "program": "VASP 6.6.1", "structure_from": "r²SCAN", "calculation": "Christoffel's equation for sound", "notes": ["r²SCAN has no long-range dispersion forces, so any speed that rests on contacts between neutral layers, chains or molecules is unsure."], "values": {"Debye temperature": 139}, "minus_measured": {"Debye temperature": -43}}, {"method": "SCAN, from the elastic constants", "program": "VASP 6.6.1", "structure_from": "SCAN", "calculation": "Christoffel's equation for sound", "notes": ["SCAN has no long-range dispersion forces, so any speed that rests on contacts between neutral layers, chains or molecules is unsure."], "values": {"Debye temperature": 161}, "minus_measured": {"Debye temperature": -21}}], "hybrid functionals": [{"method": "HSE06+D3, from the polycrystal's moduli", "program": "our DFT code", "structure_from": "HSE06+D3", "calculation": "small strains in HSE06", "notes": ["Our DFT code strained the relaxed crystal in HSE06+D3. Its stresses are corrected for a coarse k-mesh by runs of r²SCAN+rVV10."], "values": {"Debye temperature": 201}, "minus_measured": {"Debye temperature": 19}, "vCPU_hours": 9.8, "longest_run": "Our DFT code, r²SCAN+rVV10 relaxation in a fixed cell for the elastic constants (5 atoms, 17×17×17 k-mesh, 5 steps): 7.6 min on 16 vCPUs (Intel Xeon)"}, {"method": "r²SCAN0, from the polycrystal's moduli", "program": "our DFT code", "structure_from": "r²SCAN0", "calculation": "small strains in a hybrid", "notes": ["Our DFT code strained the relaxed crystal in r²SCAN0. Its stresses are corrected for a coarse k-mesh by runs of r²SCAN."], "values": {"Debye temperature": 153}, "minus_measured": {"Debye temperature": -29}, "vCPU_hours": 2.7, "longest_run": "Our DFT code, r²SCAN0 relaxation in a fixed cell for the elastic constants (5 atoms, 64 k-points, 3 steps): 2.5 min on 16 vCPUs (AMD EPYC)"}, {"method": "r²SCANh, from the polycrystal's moduli", "program": "our DFT code", "structure_from": "r²SCANh", "calculation": "small strains in a hybrid", "notes": ["Our DFT code strained the relaxed crystal in r²SCANh. Its stresses are corrected for a coarse k-mesh by runs of r²SCAN."], "values": {"Debye temperature": 150}, "minus_measured": {"Debye temperature": -32}, "vCPU_hours": 3.2, "longest_run": "Our DFT code, r²SCANh relaxation in a fixed cell for the elastic constants (5 atoms, 64 k-points, 3 steps): 2.6 min on 16 vCPUs (AMD EPYC)"}]}, "without_a_value": [{"methods": ["Christoffel's equation for sound, on RPBE in our DFT code"], "why": "It ran, and gave no value of this that we count. Its report says: Hill's mean would give a bulk modulus of 8.2 GPa and a shear modulus of 5.3 GPa. Those may be far off, and don't count as results, since the strain ε₄ costs too little to tell whether the crystal is mechanically stable."}, {"methods": ["Christoffel's equation for sound, on revPBE in our DFT code"], "why": "It ran, and gave no value of this that we count. Its report says: Hill's mean would give a bulk modulus of 6.9 GPa and a shear modulus of 4.9 GPa. Those may be far off, and don't count as results, since the strain ε₃ costs too little to tell whether the crystal is mechanically stable."}, {"methods": ["Christoffel's equation for sound, on BLYP in our DFT code", "small strains in a hybrid, on PBE0 in our DFT code"], "why": "It ran, and gave no value of this that we count. Its report says: No moduli are given, since the strain ε₃ costs too little to tell whether the crystal is mechanically stable."}, {"methods": ["Christoffel's equation for sound, on AM05 in VASP"], "why": "Our set-up doesn't run it: It has no ground state to start from. The electrons did not reach self-consistency."}, {"methods": ["small strains in a hybrid, on B3LYP in our DFT code"], "why": "It ran, and gave no value of this that we count. Its report says: Hill's mean would give a bulk modulus of 7.0 GPa and a shear modulus of 4.8 GPa. Those may be far off, and don't count as results, since the strain ε₃ costs too little to tell whether the crystal is mechanically stable."}]}